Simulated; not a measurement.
{"formula": "LiBr", "space_group": "Fm-3m", "property": "thermal expansion", "units": {"linear thermal expansion": "10⁻⁶/K"}, "notes": ["The starting structure is a measured one from the Crystallography Open Database, with 2 atoms in the primitive cell.", "A method without structure_from relaxed the crystal itself. Its time sums all of its runs on this crystal, with any search of magnetic orders. A method with structure_from starts from that ground state, whose runs its time leaves out, and so does one with relaxed_again_from, which then relaxes the crystal by its own method. Runs on elements and free atoms, which many crystals share, are mostly left out too. Machines differ, so like runs' times can differ severalfold. K-points are counted before symmetry."], "notes_on_several_methods": [{"methods": "all", "note": "This first-order formula was chosen here over the full quasi-harmonic one because it matched measured expansions better, and this crystal may have been among those compared."}], "measured": [{"quantity": "linear thermal expansion", "value": 49.8, "conditions": "at room temperature", "source": "quoted by Li, Journal of Physical and Chemical Reference Data, 1976"}], "calculated": {"learned potentials": [{"method": "PET-MAD, quasi-harmonic to first order, on a structure that the potential relaxed and DFT didn't, at 300 K", "program": "the learned potential PET-MAD", "relaxed_again_from": "r²SCAN", "calculation": "quasi-harmonic phonons in a learned potential", "values": {"linear thermal expansion": 45.8}, "minus_measured": {"linear thermal expansion": -4.0}, "vCPU_hours": 0.046, "longest_run": "The learned potential PET-MAD, relaxation, and quasi-harmonic phonons in supercells (2-atom unit cell): 29 s on 4 vCPUs (Intel Xeon)"}, {"method": "PET-OMAD, quasi-harmonic to first order, on a structure that the potential relaxed and DFT didn't, at 300 K", "program": "the learned potential PET-OMAD", "relaxed_again_from": "r²SCAN", "calculation": "quasi-harmonic phonons in a learned potential", "values": {"linear thermal expansion": 45.7}, "minus_measured": {"linear thermal expansion": -4.1}, "vCPU_hours": 0.04, "longest_run": "The learned potential PET-OMAD, relaxation, and quasi-harmonic phonons in supercells (2-atom unit cell): 27 s on 4 vCPUs (AMD EPYC)"}], "GGAs": [{"method": "PBEsol, quasi-harmonic to first order, at 300 K, on the crystal relaxed again in that", "program": "The DFT code; the learned potential PET-OMAD; the learned potential PET-MAD; the learned potential PET-OMat", "relaxed_again_from": "r²SCAN", "calculation": "quasi-harmonic phonons", "notes": ["Learned potentials only chose its wavevectors and screened its stability."], "values": {"linear thermal expansion": 48.5}, "minus_measured": {"linear thermal expansion": -1.3}, "vCPU_hours": 0.11, "longest_run": "PBEsol single point (8 atoms, 72 k-points): 3 s on 4 vCPUs (Intel Xeon)"}], "meta-GGAs": [{"method": "r²SCAN, quasi-harmonic to first order, at 300 K", "program": "The DFT code; the learned potential PET-OMAD; the learned potential PET-MAD; the learned potential PET-OMat", "structure_from": "r²SCAN", "calculation": "quasi-harmonic phonons", "notes": ["Learned potentials only chose its wavevectors and screened its stability."], "values": {"linear thermal expansion": 52.2}, "minus_measured": {"linear thermal expansion": 2.4}, "vCPU_hours": 0.18, "longest_run": "r²SCAN single point (8 atoms, 60 k-points): 14 s on 4 vCPUs (Intel Xeon)"}]}, "without_a_value": [{"methods": ["quasi-harmonic phonons in a learned potential (potential: PET-OMat), on r²SCAN"], "why": "It ran, and gave no value of this that we count. Its report says: The expansion isn't settled, since some modes change so steeply with strain that the approximation fails by 300 K, as it does near a soft mode or in a very anharmonic crystal."}]}